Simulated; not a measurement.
{"formula": "Ru3Sn7", "space_group": "Im-3m", "property": "cell", "units": {"volume": "Å³ per atom", "a": "Å"}, "notes": ["The measured volume is a single paper's, mostly at room temperature, and other papers' can differ from it by 1 or 2%.", "A calculated cell leaves out zero-point and thermal expansion, unless its method names them.", "The starting structure is a measured one from the Crystallography Open Database, with 20 atoms in the primitive cell.", "A method without structure_from relaxed the crystal itself. Its time sums all of its runs on this crystal, with any search of magnetic orders. A method with structure_from starts from that ground state, whose runs its time leaves out, and so does one with relaxed_again_from, which then relaxes the crystal by its own method. Runs on elements and free atoms, which many crystals share, are mostly left out too. Machines differ, so like runs' times can differ severalfold. K-points are counted before symmetry."], "measured": [{"quantity": "volume", "value": 20.45, "conditions": "at an unlisted temperature", "source": "Eriksson and Lanner, Acta Crystallographica E, 2001; COD 2200583"}, {"quantity": "a", "value": 9.353, "conditions": "at an unlisted temperature", "source": "Eriksson and Lanner, Acta Crystallographica E, 2001; COD 2200583"}], "calculated": {"learned potentials": [{"method": "MACE-MPA-0 (a learned potential that was trained on PBE), at its own relaxed structure and not DFT's", "program": "UPET 0.3.1; MACE 0.3.16; ASE 3.30", "calculation": "a look by learned potentials", "values": {"volume": 20.82}, "minus_measured": {"volume": 0.37}, "vCPU_hours": 0.19, "longest_run": "The learned potentials MACE-MPA-0, PET-MAD, PET-OMat and PET-OMATPES, relaxation in each (20 atoms): 26 s on 4 vCPUs (Intel Xeon)", "time_is_shared_with": ["PET-MAD", "PET-OMATPES", "PET-OMat"]}, {"method": "PET-MAD (a learned potential that was trained on r²SCAN), at its own relaxed structure and not DFT's", "program": "UPET 0.3.1; MACE 0.3.16; ASE 3.30", "calculation": "a look by learned potentials", "values": {"volume": 20.61}, "minus_measured": {"volume": 0.16}, "vCPU_hours": 0.19, "longest_run": "The learned potentials MACE-MPA-0, PET-MAD, PET-OMat and PET-OMATPES, relaxation in each (20 atoms): 26 s on 4 vCPUs (Intel Xeon)", "time_is_shared_with": ["PET-OMATPES", "PET-OMat", "MACE-MPA-0"]}, {"method": "PET-OMat (a learned potential that was trained on PBE), at its own relaxed structure and not DFT's", "program": "UPET 0.3.1; MACE 0.3.16; ASE 3.30", "calculation": "a look by learned potentials", "values": {"volume": 21.19}, "minus_measured": {"volume": 0.74}, "vCPU_hours": 0.19, "longest_run": "The learned potentials MACE-MPA-0, PET-MAD, PET-OMat and PET-OMATPES, relaxation in each (20 atoms): 26 s on 4 vCPUs (Intel Xeon)", "time_is_shared_with": ["PET-MAD", "PET-OMATPES", "MACE-MPA-0"]}, {"method": "PET-OMATPES (a learned potential that was trained on r²SCAN), at its own relaxed structure and not DFT's", "program": "UPET 0.3.1; MACE 0.3.16; ASE 3.30", "calculation": "a look by learned potentials", "values": {"volume": 20.83}, "minus_measured": {"volume": 0.38}, "vCPU_hours": 0.19, "longest_run": "The learned potentials MACE-MPA-0, PET-MAD, PET-OMat and PET-OMATPES, relaxation in each (20 atoms): 26 s on 4 vCPUs (Intel Xeon)", "time_is_shared_with": ["PET-MAD", "PET-OMat", "MACE-MPA-0"]}], "the local density approximation": [{"method": "LDA", "program": "our DFT code", "values": {"volume": 19.92, "a": 9.271}, "minus_measured": {"volume": -0.53, "a": -0.082}, "volume_above_measured_percent": -2.6, "vCPU_hours": 0.25, "longest_run": "Our DFT code, LDA single point with band energies (20 atoms, 5×5×5 k-mesh, bands at 29 k-points): 29 s on 4 vCPUs (Intel Xeon)"}], "GGAs": [{"method": "AM05", "program": "VASP 6.6.1", "values": {"volume": 20.28, "a": 9.327}, "minus_measured": {"volume": -0.17, "a": -0.026}, "volume_above_measured_percent": -0.8}, {"method": "BLYP", "program": "our DFT code", "values": {"volume": 22.69, "a": 9.682}, "minus_measured": {"volume": 2.24, "a": 0.329}, "volume_above_measured_percent": 10.9, "vCPU_hours": 0.27, "longest_run": "Our DFT code, BLYP single point (20 atoms, 6×6×6 k-mesh): 30 s on 4 vCPUs (Intel Xeon)"}, {"method": "PBE", "program": "VASP 6.6.1", "values": {"volume": 21.25, "a": 9.472}, "minus_measured": {"volume": 0.8, "a": 0.119}, "volume_above_measured_percent": 3.9}, {"method": "PBE", "program": "our DFT code", "values": {"volume": 21.25, "a": 9.473}, "minus_measured": {"volume": 0.8, "a": 0.12}, "volume_above_measured_percent": 3.9, "vCPU_hours": 0.23, "longest_run": "Our DFT code, PBE single point with band energies (20 atoms, 5×5×5 k-mesh, bands at 29 k-points): 30 s on 4 vCPUs (Intel Xeon)"}, {"method": "PBEsol", "program": "our DFT code", "values": {"volume": 20.38, "a": 9.341}, "minus_measured": {"volume": -0.07, "a": -0.012}, "volume_above_measured_percent": -0.4, "vCPU_hours": 0.2, "longest_run": "Our DFT code, PBEsol single point with band energies (20 atoms, 5×5×5 k-mesh, bands at 29 k-points): 26 s on 4 vCPUs (Intel Xeon)"}, {"method": "PBEsol", "program": "VASP 6.6.1", "values": {"volume": 20.38, "a": 9.341}, "minus_measured": {"volume": -0.07, "a": -0.012}, "volume_above_measured_percent": -0.4}, {"method": "revPBE", "program": "our DFT code", "values": {"volume": 21.58, "a": 9.521}, "minus_measured": {"volume": 1.13, "a": 0.168}, "volume_above_measured_percent": 5.5, "vCPU_hours": 0.23, "longest_run": "Our DFT code, revPBE single point with band energies (20 atoms, 5×5×5 k-mesh, bands at 29 k-points): 31 s on 4 vCPUs (Intel Xeon)"}, {"method": "RPBE", "program": "our DFT code", "values": {"volume": 21.71, "a": 9.54}, "minus_measured": {"volume": 1.26, "a": 0.187}, "volume_above_measured_percent": 6.1, "vCPU_hours": 0.21, "longest_run": "Our DFT code, RPBE single point with band energies (20 atoms, 5×5×5 k-mesh, bands at 29 k-points): 27 s on 4 vCPUs (Intel Xeon)"}], "GGAs with dispersion forces": [{"method": "BEEF-vdW", "program": "VASP 6.6.1", "values": {"volume": 21.6, "a": 9.524}, "minus_measured": {"volume": 1.15, "a": 0.171}, "volume_above_measured_percent": 5.6}, {"method": "optB86b-vdW", "program": "VASP 6.6.1", "values": {"volume": 20.82, "a": 9.409}, "minus_measured": {"volume": 0.37, "a": 0.056}, "volume_above_measured_percent": 1.8}, {"method": "optB88-vdW", "program": "VASP 6.6.1", "values": {"volume": 21.3, "a": 9.48}, "minus_measured": {"volume": 0.85, "a": 0.127}, "volume_above_measured_percent": 4.1}, {"method": "PBE+D3", "program": "our DFT code", "values": {"volume": 20.56, "a": 9.369}, "minus_measured": {"volume": 0.11, "a": 0.016}, "volume_above_measured_percent": 0.5, "vCPU_hours": 0.27, "longest_run": "Our DFT code, PBE+D3 single point with band energies (20 atoms, 5×5×5 k-mesh, bands at 29 k-points): 32 s on 4 vCPUs (Intel Xeon)"}, {"method": "rev-vdW-DF2", "program": "VASP 6.6.1", "values": {"volume": 20.91, "a": 9.423}, "minus_measured": {"volume": 0.46, "a": 0.07}, "volume_above_measured_percent": 2.2}, {"method": "revPBE+D3", "program": "our DFT code", "values": {"volume": 20.27, "a": 9.324}, "minus_measured": {"volume": -0.18, "a": -0.029}, "volume_above_measured_percent": -0.9, "vCPU_hours": 0.22, "longest_run": "Our DFT code, revPBE+D3 single point with band energies (20 atoms, 5×5×5 k-mesh, bands at 29 k-points): 33 s on 4 vCPUs (Intel Xeon)"}, {"method": "rVV10", "program": "VASP 6.6.1", "values": {"volume": 21.91, "a": 9.57}, "minus_measured": {"volume": 1.46, "a": 0.217}, "volume_above_measured_percent": 7.1}, {"method": "vdW-DF-cx", "program": "VASP 6.6.1", "values": {"volume": 20.51, "a": 9.361}, "minus_measured": {"volume": 0.06, "a": 0.008}, "volume_above_measured_percent": 0.2}, {"method": "vdW-DF2", "program": "VASP 6.6.1", "values": {"volume": 23.64, "a": 9.816}, "minus_measured": {"volume": 3.19, "a": 0.463}, "volume_above_measured_percent": 15.6}, {"method": "vdW-DF3-opt2", "program": "VASP 6.6.1", "values": {"volume": 20.85, "a": 9.413}, "minus_measured": {"volume": 0.4, "a": 0.06}, "volume_above_measured_percent": 1.9}], "meta-GGAs": [{"method": "LAK", "program": "VASP 6.6.1", "values": {"volume": 21.82, "a": 9.556}, "minus_measured": {"volume": 1.37, "a": 0.203}, "volume_above_measured_percent": 6.7}, {"method": "MS2", "program": "VASP 6.6.1", "values": {"volume": 20.83, "a": 9.41}, "minus_measured": {"volume": 0.38, "a": 0.057}, "volume_above_measured_percent": 1.8}, {"method": "OFR2", "program": "VASP 6.6.1", "values": {"volume": 20.46, "a": 9.354}, "minus_measured": {"volume": 0.01, "a": 0.001}, "volume_above_measured_percent": 0.0}, {"method": "r²SCAN", "program": "our DFT code", "values": {"volume": 20.74, "a": 9.397}, "minus_measured": {"volume": 0.29, "a": 0.044}, "volume_above_measured_percent": 1.4, "vCPU_hours": 0.25, "longest_run": "Our DFT code, r²SCAN single point (20 atoms, 5×5×5 k-mesh, spin-polarised, light settings): 16 s on 4 vCPUs (AMD EPYC)"}, {"method": "r²SCAN", "program": "VASP 6.6.1", "values": {"volume": 20.78, "a": 9.402}, "minus_measured": {"volume": 0.33, "a": 0.049}, "volume_above_measured_percent": 1.6}, {"method": "r²SCAN", "program": "ABINIT 10.8.3", "values": {"volume": 20.8, "a": 9.405}, "minus_measured": {"volume": 0.35, "a": 0.052}, "volume_above_measured_percent": 1.7}, {"method": "r²SCAN+D3", "program": "our DFT code", "values": {"volume": 20.44, "a": 9.351}, "minus_measured": {"volume": -0.01, "a": -0.002}, "volume_above_measured_percent": -0.1, "vCPU_hours": 0.48, "longest_run": "Our DFT code, r²SCAN+D3 single point (20 atoms, 5×5×5 k-mesh, spin-polarised, light settings): 30 s on 4 vCPUs (Intel Xeon)"}, {"method": "r²SCAN+D4", "program": "our DFT code", "values": {"volume": 20.55, "a": 9.368}, "minus_measured": {"volume": 0.1, "a": 0.015}, "volume_above_measured_percent": 0.5, "vCPU_hours": 0.38, "longest_run": "Our DFT code, r²SCAN+D4 single point (20 atoms, 5×5×5 k-mesh, spin-polarised, light settings): 37 s on 4 vCPUs (Intel Xeon)"}, {"method": "r²SCAN+rVV10", "program": "our DFT code", "values": {"volume": 20.51, "a": 9.361}, "minus_measured": {"volume": 0.06, "a": 0.008}, "volume_above_measured_percent": 0.2, "vCPU_hours": 0.62, "longest_run": "Our DFT code, r²SCAN+rVV10 relaxation (20 atoms, 5×5×5 k-mesh, 4 steps): 23 s on 16 vCPUs (Intel Xeon)"}, {"method": "SCAN", "program": "VASP 6.6.1", "values": {"volume": 20.45, "a": 9.352}, "minus_measured": {"volume": 0.0, "a": -0.001}, "volume_above_measured_percent": 0.0}], "hybrid functionals": [{"method": "B3LYP", "program": "our DFT code", "values": {"volume": 21.55, "a": 9.517}, "minus_measured": {"volume": 1.1, "a": 0.164}, "volume_above_measured_percent": 5.4, "vCPU_hours": 3.1, "longest_run": "Our DFT code, B3LYP relaxation (20 atoms, 3×3×3 k-mesh, 6 steps): 4.8 min on 16 vCPUs (Intel Xeon)"}, {"method": "HSE06", "program": "our DFT code", "values": {"volume": 20.38, "a": 9.342}, "minus_measured": {"volume": -0.07, "a": -0.011}, "volume_above_measured_percent": -0.4, "vCPU_hours": 3.7, "longest_run": "Our DFT code, HSE06 single point with band energies (20 atoms, 32 k-points, bands at 5 k-points): 4.5 min on 16 vCPUs (Intel Xeon)"}, {"method": "HSE06", "program": "VASP 6.6.1", "values": {"volume": 20.29, "a": 9.327}, "minus_measured": {"volume": -0.16, "a": -0.026}, "volume_above_measured_percent": -0.8}, {"method": "HSE06+D3", "program": "our DFT code", "values": {"volume": 19.54, "a": 9.212}, "minus_measured": {"volume": -0.91, "a": -0.141}, "volume_above_measured_percent": -4.5, "vCPU_hours": 3.0, "longest_run": "Our DFT code, HSE06+D3 relaxation (20 atoms, 3×3×3 k-mesh, 6 steps): 5.1 min on 16 vCPUs (AMD EPYC)"}, {"method": "HSEsol", "program": "our DFT code", "values": {"volume": 19.89, "a": 9.266}, "minus_measured": {"volume": -0.56, "a": -0.087}, "volume_above_measured_percent": -2.8, "vCPU_hours": 6.0, "longest_run": "Our DFT code, HSEsol relaxation (20 atoms, 3×3×3 k-mesh, 5 steps): 7.8 min on 16 vCPUs (Intel Xeon)"}, {"method": "PBE0", "program": "our DFT code", "values": {"volume": 20.37, "a": 9.34}, "minus_measured": {"volume": -0.08, "a": -0.013}, "volume_above_measured_percent": -0.4, "vCPU_hours": 3.1, "longest_run": "Our DFT code, PBE0 relaxation (20 atoms, 3×3×3 k-mesh, 5 steps): 3.7 min on 16 vCPUs (Intel Xeon)"}, {"method": "r²SCAN0", "program": "our DFT code", "values": {"volume": 20.13, "a": 9.303}, "minus_measured": {"volume": -0.32, "a": -0.05}, "volume_above_measured_percent": -1.6, "vCPU_hours": 4.4, "longest_run": "Our DFT code, r²SCAN0 single point with band energies (20 atoms, 32 k-points, bands at 6 k-points): 3.4 min on 16 vCPUs (AMD EPYC)"}, {"method": "r²SCANh", "program": "our DFT code", "values": {"volume": 20.48, "a": 9.357}, "minus_measured": {"volume": 0.03, "a": 0.004}, "volume_above_measured_percent": 0.1, "vCPU_hours": 3.5, "longest_run": "Our DFT code, r²SCANh relaxation (20 atoms, 3×3×3 k-mesh, 5 steps): 2.7 min on 16 vCPUs (Intel Xeon)"}]}, "without_a_value": [{"methods": ["revTPSS in VASP"], "why": "Our set-up doesn't run it."}, {"methods": ["r²SCAN-L in VASP"], "why": "Our set-up doesn't run it."}]}